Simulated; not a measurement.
{"formula": "Ni2MnIn", "space_group": "Fm-3m", "property": "formation and cohesive energy", "units": {"formation energy": "eV per atom", "cohesive energy": "eV per atom"}, "notes": ["A measured enthalpy of formation is usually for about 298 K, and from the elements in their standard states. It includes zero-point motion and the heat that the compound and its elements take up from 0 K, which a calculated formation energy leaves out.", "The measured volume is a single paper's, mostly at room temperature, and other papers' can differ from it by 1 or 2%.", "The starting structure is a measured one from the Crystallography Open Database, with 4 atoms in the primitive cell.", "Each ground state has the lowest of a few collinear magnetic orders, which needn't be the real crystal's.", "A method without structure_from relaxed the crystal itself. Its time sums all of its runs on this crystal, with any search of magnetic orders. A method with structure_from starts from that ground state, whose runs its time leaves out, and so does one with relaxed_again_from, which then relaxes the crystal by its own method. Runs on elements and free atoms, which many crystals share, are mostly left out too. Machines differ, so like runs' times can differ severalfold. K-points are counted before symmetry."], "notes_on_several_methods": [{"methods": ["B3LYP", "HSE06", "HSE06+D3", "HSEsol", "PBE0", "r²SCAN0", "r²SCANh"], "note": "Elemental Ni's magnetic order and energy are in doubt, since its d orbitals have several states. In our tests in HSE06, a ferromagnet of lower symmetry lay 0.05 eV per atom below the cubic one that was compared."}], "measured": [{"quantity": "enthalpy of formation", "value": -0.254, "conditions": "give or take 0.021, by direct reaction calorimetry, taken here to be of the form with space group Fm-3m", "source": "Yin et al., Journal of Alloys and Compounds, 2015"}, {"quantity": "cohesive energy", "value": 3.84, "conditions": "as an enthalpy, which we made from the first enthalpy of formation above and the elements' measured enthalpies of atomisation at 298 K", "source": "for the elements, McBride et al., NASA Glenn Coefficients for Calculating Thermodynamic Properties of Individual Species, 2002", "remark": "Vibrations, and the free atoms' spin–orbit coupling, usually put such a value below the cohesive energy that is calculated without them, most of all with light or with heavy elements."}], "calculated": {"learned potentials": [{"method": "MACE-MPA-0 (a learned potential that was trained on PBE), at its own relaxed structure and not DFT's", "program": "UPET 0.3.1; MACE 0.3.16; ASE 3.30", "values": {"formation energy": -0.089}, "minus_measured": {"formation energy": 0.165}, "vCPU_hours": 0.31, "longest_run": "The learned potentials MACE-MPA-0, PET-MAD, PET-OMat and PET-OMATPES, relaxation in each (1 atom): 29 s on 4 vCPUs (AMD EPYC)", "time_is_shared_with": ["PET-OMATPES", "PET-OMat"]}, {"method": "PET-OMat (a learned potential that was trained on PBE), at its own relaxed structure and not DFT's", "program": "UPET 0.3.1; MACE 0.3.16; ASE 3.30", "values": {"formation energy": -0.089}, "minus_measured": {"formation energy": 0.165}, "vCPU_hours": 0.31, "longest_run": "The learned potentials MACE-MPA-0, PET-MAD, PET-OMat and PET-OMATPES, relaxation in each (1 atom): 29 s on 4 vCPUs (AMD EPYC)", "time_is_shared_with": ["PET-OMATPES", "MACE-MPA-0"]}, {"method": "PET-OMATPES (a learned potential that was trained on r²SCAN), at its own relaxed structure and not DFT's", "program": "UPET 0.3.1; MACE 0.3.16; ASE 3.30", "notes": ["In our tests against r²SCAN, PET-OMATPES's formation energies were typically 0.05 eV too low for each Mn (with a scatter of 0.07)."], "values": {"formation energy": -0.24}, "minus_measured": {"formation energy": 0.014}, "vCPU_hours": 0.31, "longest_run": "The learned potentials MACE-MPA-0, PET-MAD, PET-OMat and PET-OMATPES, relaxation in each (1 atom): 29 s on 4 vCPUs (AMD EPYC)", "time_is_shared_with": ["PET-OMat", "MACE-MPA-0"]}], "the local density approximation": [{"method": "LDA", "program": "our DFT code", "notes": ["Its PAW files were made for PBE, and in tests two programs' LDA formation energies typically differed by 0.01 eV per atom, and by 0.02 in oxides."], "values": {"formation energy": 0.004}, "minus_measured": {"formation energy": 0.258}, "volume_above_measured_percent": -9.4, "magnetic_order": "ferromagnetic", "vCPU_hours": 0.18, "longest_run": "Our DFT code, LDA single point (16 atoms, 216 k-points, spin-polarised, light settings): 24 s on 4 vCPUs (Intel Xeon)"}], "GGAs": [{"method": "AM05", "program": "VASP 6.6.1", "values": {"formation energy": -0.075}, "minus_measured": {"formation energy": 0.179}, "volume_above_measured_percent": -5.8, "magnetic_order": "ferromagnetic", "notes_on_the_results": {"notes": ["Its formation energy is from ferromagnetic fcc Ni (space group Fm-3m), fcc Mn (space group Fm-3m, not its usual form) and tetragonal In (space group I4/mmm)."]}}, {"method": "BLYP", "program": "our DFT code", "values": {"formation energy": -0.026}, "minus_measured": {"formation energy": 0.228}, "volume_above_measured_percent": 4.4, "magnetic_order": "ferromagnetic", "vCPU_hours": 1.2, "longest_run": "Our DFT code, BLYP relaxation (8 atoms, 864 k-points, spin-polarised, 6 steps): 3.6 min on 16 vCPUs (AMD EPYC)"}, {"method": "PBE", "program": "VASP 6.6.1", "values": {"formation energy": -0.076}, "minus_measured": {"formation energy": 0.178}, "volume_above_measured_percent": -0.7, "magnetic_order": "ferromagnetic"}, {"method": "PBE", "program": "our DFT code", "values": {"formation energy": -0.074}, "minus_measured": {"formation energy": 0.18}, "volume_above_measured_percent": -0.7, "magnetic_order": "ferromagnetic", "vCPU_hours": 0.15, "longest_run": "Our DFT code, PBE relaxation (4 atoms, 16×16×16 k-mesh, spin-polarised, 5 steps): 17 s on 4 vCPUs (AMD EPYC)"}, {"method": "PBEsol", "program": "our DFT code", "values": {"formation energy": -0.051}, "minus_measured": {"formation energy": 0.203}, "volume_above_measured_percent": -5.7, "magnetic_order": "ferromagnetic", "vCPU_hours": 0.2, "longest_run": "Our DFT code, PBEsol single point (8 atoms, 864 k-points, spin-polarised): 20 s on 4 vCPUs (AMD EPYC)"}, {"method": "PBEsol", "program": "VASP 6.6.1", "values": {"formation energy": -0.053}, "minus_measured": {"formation energy": 0.201}, "volume_above_measured_percent": -5.6, "magnetic_order": "ferromagnetic"}, {"method": "revPBE", "program": "our DFT code", "values": {"formation energy": -0.096}, "minus_measured": {"formation energy": 0.158}, "volume_above_measured_percent": 1.7, "magnetic_order": "ferromagnetic", "vCPU_hours": 0.17, "longest_run": "Our DFT code, revPBE single point (16 atoms, 128 k-points, spin-polarised, light settings): 18 s on 4 vCPUs (AMD EPYC)"}, {"method": "RPBE", "program": "our DFT code", "values": {"formation energy": -0.104}, "minus_measured": {"formation energy": 0.15}, "volume_above_measured_percent": 2.7, "magnetic_order": "ferromagnetic", "vCPU_hours": 0.18, "longest_run": "Our DFT code, RPBE single point (16 atoms, 128 k-points, spin-polarised, light settings): 17 s on 4 vCPUs (Intel Xeon)"}], "GGAs with dispersion forces": [{"method": "BEEF-vdW", "program": "VASP 6.6.1", "values": {"formation energy": -0.128}, "minus_measured": {"formation energy": 0.126}, "volume_above_measured_percent": 1.9, "magnetic_order": "ferromagnetic"}, {"method": "optB86b-vdW", "program": "VASP 6.6.1", "values": {"formation energy": -0.087}, "minus_measured": {"formation energy": 0.167}, "volume_above_measured_percent": -3.4, "magnetic_order": "ferromagnetic"}, {"method": "optB88-vdW", "program": "VASP 6.6.1", "values": {"formation energy": -0.076}, "minus_measured": {"formation energy": 0.178}, "volume_above_measured_percent": -1.5, "magnetic_order": "ferromagnetic"}, {"method": "PBE+D3", "program": "our DFT code", "values": {"formation energy": -0.092}, "minus_measured": {"formation energy": 0.162}, "volume_above_measured_percent": -4.0, "magnetic_order": "ferromagnetic", "vCPU_hours": 0.21, "longest_run": "Our DFT code, PBE+D3 single point (16 atoms, 256 k-points, spin-polarised, light settings): 23 s on 4 vCPUs (Intel Xeon)", "notes_on_the_results": {"notes": ["Its formation energy is from ferromagnetic fcc Ni (space group Fm-3m), antiferromagnetic γ-Mn (space group I4/mmm, not its usual form) and fcc In (space group Fm-3m, not its usual form)."]}}, {"method": "rev-vdW-DF2", "program": "VASP 6.6.1", "values": {"formation energy": -0.081}, "minus_measured": {"formation energy": 0.173}, "volume_above_measured_percent": -3.0, "magnetic_order": "ferromagnetic"}, {"method": "revPBE+D3", "program": "our DFT code", "caution": "Some of these results are doubtful; see the notes after them.", "values": {"formation energy": -0.106}, "minus_measured": {"formation energy": 0.148}, "volume_above_measured_percent": -4.7, "magnetic_order": "ferromagnetic", "vCPU_hours": 0.28, "longest_run": "Our DFT code, revPBE+D3 single point (16 atoms, 216 k-points, spin-polarised, light settings): 28 s on 4 vCPUs (Intel Xeon)", "notes_on_the_results": {"notes": ["Its formation energy is from ferromagnetic fcc Ni (space group Fm-3m), antiferromagnetic γ-Mn (space group I4/mmm, not its usual form) and fcc In (space group Fm-3m, not its usual form).", "D3's coefficients change steeply with this crystal's size, which may have given it a false cell, energy, modulus or magnetic order."]}}, {"method": "rVV10", "program": "VASP 6.6.1", "values": {"formation energy": -0.035}, "minus_measured": {"formation energy": 0.219}, "volume_above_measured_percent": 0.3, "magnetic_order": "ferromagnetic", "notes_on_the_results": {"notes": ["Its formation energy is from ferromagnetic fcc Ni (space group Fm-3m), antiferromagnetic γ-Mn (space group I4/mmm, not its usual form) and fcc In (space group Fm-3m, not its usual form)."]}}, {"method": "vdW-DF-cx", "program": "VASP 6.6.1", "values": {"formation energy": -0.091}, "minus_measured": {"formation energy": 0.163}, "volume_above_measured_percent": -4.7, "magnetic_order": "ferromagnetic", "notes_on_the_results": {"notes": ["Its formation energy is from ferromagnetic fcc Ni (space group Fm-3m), antiferromagnetic fcc Mn (space group Fm-3m, not its usual form) and tetragonal In (space group I4/mmm)."]}}, {"method": "vdW-DF2", "program": "VASP 6.6.1", "values": {"formation energy": -0.011}, "minus_measured": {"formation energy": 0.243}, "volume_above_measured_percent": 7.5, "magnetic_order": "ferromagnetic"}, {"method": "vdW-DF3-opt2", "program": "VASP 6.6.1", "values": {"formation energy": -0.079}, "minus_measured": {"formation energy": 0.175}, "volume_above_measured_percent": -3.5, "magnetic_order": "ferromagnetic", "notes_on_the_results": {"notes": ["Its formation energy is from ferromagnetic fcc Ni (space group Fm-3m), antiferromagnetic fcc Mn (space group Fm-3m, not its usual form) and tetragonal In (space group I4/mmm)."]}}, {"method": "BEEF-vdW, with its ensemble's spread", "program": "VASP 6.6.1", "relaxed_again_from": "r²SCAN", "magnetic_order_of_its_ground_state": "ferromagnetic", "uncertainty_of_the_calculation": {"formation energy": 0.11}, "values": {"formation energy": -0.128}, "minus_measured": {"formation energy": 0.126}}], "meta-GGAs": [{"method": "LAK", "program": "VASP 6.6.1", "values": {"formation energy": -0.186}, "minus_measured": {"formation energy": 0.068}, "volume_above_measured_percent": 4.3, "magnetic_order": "ferromagnetic"}, {"method": "MS2", "program": "VASP 6.6.1", "notes": ["In our tests on magnetic metals, MS2's runs in VASP on one structure settled in states up to 0.17 eV per atom apart."], "values": {"formation energy": -0.122}, "minus_measured": {"formation energy": 0.132}, "volume_above_measured_percent": -3.7, "magnetic_order": "ferromagnetic", "notes_on_the_results": {"notes": ["Its formation energy is from ferromagnetic fcc Ni (space group Fm-3m), antiferromagnetic distorted δ-Mn (space group I4/mmm, not its usual form) and tetragonal In (space group I4/mmm)."]}}, {"method": "revTPSS", "program": "VASP 6.6.1", "notes": ["In our tests this functional took one or more elements, which it isn't run on, to energies that seem too low by over 0.1 eV per atom. A compound could do the same."], "values": {"formation energy": -0.129}, "minus_measured": {"formation energy": 0.125}, "volume_above_measured_percent": -5.6, "magnetic_order": "ferromagnetic"}, {"method": "r²SCAN", "program": "our DFT code", "values": {"formation energy": -0.208, "cohesive energy": 3.94}, "minus_measured": {"formation energy": 0.046, "cohesive energy": 0.1}, "volume_above_measured_percent": -2.4, "magnetic_order": "ferromagnetic", "vCPU_hours": 0.23, "longest_run": "Our DFT code, r²SCAN single point (16 atoms, 128 k-points, spin-polarised, light settings): 23 s on 4 vCPUs (AMD EPYC)", "notes_on_the_results": {"notes": ["Its formation energy is from ferromagnetic fcc Ni (space group Fm-3m), antiferromagnetic δ-Mn (space group Im-3m, lower in r²SCAN than its usual form) and tetragonal In (space group I4/mmm)."]}}, {"method": "r²SCAN", "program": "VASP 6.6.1", "values": {"formation energy": -0.205, "cohesive energy": 3.93}, "minus_measured": {"formation energy": 0.049, "cohesive energy": 0.09}, "volume_above_measured_percent": -2.2, "magnetic_order": "ferromagnetic", "notes_on_the_results": {"notes": ["Its formation energy is from ferromagnetic fcc Ni (space group Fm-3m), antiferromagnetic δ-Mn (space group Im-3m, lower in r²SCAN than its usual form) and tetragonal In (space group I4/mmm)."]}}, {"method": "r²SCAN", "program": "ABINIT 10.8.3", "values": {"formation energy": -0.21}, "minus_measured": {"formation energy": 0.044}, "volume_above_measured_percent": -1.9, "magnetic_order": "ferromagnetic", "notes_on_the_results": {"notes": ["Its formation energy is from ferromagnetic fcc Ni (space group Fm-3m), antiferromagnetic δ-Mn (space group Im-3m, lower in r²SCAN than its usual form) and fcc In (space group Fm-3m)."]}}, {"method": "r²SCAN+D3", "program": "our DFT code", "values": {"formation energy": -0.218}, "minus_measured": {"formation energy": 0.036}, "volume_above_measured_percent": -3.8, "magnetic_order": "ferromagnetic", "vCPU_hours": 0.29, "longest_run": "Our DFT code, r²SCAN+D3 single point (8 atoms, 864 k-points, spin-polarised): 22 s on 4 vCPUs (AMD EPYC)", "notes_on_the_results": {"notes": ["Its formation energy is from ferromagnetic fcc Ni (space group Fm-3m), antiferromagnetic δ-Mn (space group Im-3m, not its usual form) and fcc In (space group Fm-3m, not its usual form)."]}}, {"method": "r²SCAN+D4", "program": "our DFT code", "values": {"formation energy": -0.215}, "minus_measured": {"formation energy": 0.039}, "volume_above_measured_percent": -3.2, "magnetic_order": "ferromagnetic", "vCPU_hours": 0.27, "longest_run": "Our DFT code, r²SCAN+D4 single point (16 atoms, 216 k-points, spin-polarised, light settings): 30 s on 4 vCPUs (Intel Xeon)", "notes_on_the_results": {"notes": ["Its formation energy is from ferromagnetic fcc Ni (space group Fm-3m), antiferromagnetic δ-Mn (space group Im-3m, not its usual form) and fcc In (space group Fm-3m, not its usual form)."]}}, {"method": "r²SCAN+rVV10", "program": "our DFT code", "values": {"formation energy": -0.218, "cohesive energy": 4.2}, "minus_measured": {"formation energy": 0.036, "cohesive energy": 0.36}, "volume_above_measured_percent": -3.6, "magnetic_order": "ferromagnetic", "vCPU_hours": 0.3, "longest_run": "Our DFT code, r²SCAN+rVV10 single point (8 atoms, 432 k-points, spin-polarised, light settings): 19 s on 4 vCPUs (AMD EPYC)", "notes_on_the_results": {"notes": ["Its formation energy is from ferromagnetic fcc Ni (space group Fm-3m), antiferromagnetic δ-Mn (space group Im-3m, lower in r²SCAN+rVV10 than its usual form) and fcc In (space group Fm-3m)."]}}], "hybrid functionals": [{"method": "B3LYP", "program": "our DFT code", "values": {"formation energy": -0.243}, "minus_measured": {"formation energy": 0.011}, "volume_above_measured_percent": 3.8, "magnetic_order": "ferromagnetic, undecided", "vCPU_hours": 9.5, "longest_run": "Our DFT code, B3LYP relaxation (8 atoms, 256 k-points, spin-polarised, 6 steps): 12 min on 16 vCPUs (AMD EPYC)"}, {"method": "HSE06", "program": "our DFT code", "values": {"formation energy": -0.309}, "minus_measured": {"formation energy": -0.055}, "volume_above_measured_percent": 2.0, "magnetic_order": "ferromagnetic", "vCPU_hours": 6.5, "longest_run": "Our DFT code, HSE06 relaxation (8 atoms, 256 k-points, spin-polarised, 5 steps): 7.5 min on 16 vCPUs (AMD EPYC)", "notes_on_the_results": {"notes": ["Its formation energy is from fcc Ni (space group Fm-3m, antiferromagnetic in the lowest state that our search found in HSE06, unlike the real metal), antiferromagnetic δ-Mn (space group Im-3m, not its usual form) and tetragonal In (space group I4/mmm)."]}}, {"method": "HSEsol", "program": "our DFT code", "values": {"formation energy": -0.329}, "minus_measured": {"formation energy": -0.075}, "volume_above_measured_percent": -1.7, "magnetic_order": "ferromagnetic", "vCPU_hours": 5.4, "longest_run": "Our DFT code, HSEsol relaxation (8 atoms, 256 k-points, spin-polarised, 4 steps): 7.8 min on 16 vCPUs (AMD EPYC)"}, {"method": "PBE0", "program": "our DFT code", "values": {"formation energy": -0.333}, "minus_measured": {"formation energy": -0.079}, "volume_above_measured_percent": 1.9, "magnetic_order": "ferromagnetic", "vCPU_hours": 11, "longest_run": "Our DFT code, PBE0 relaxation (8 atoms, 256 k-points, spin-polarised, 5 steps): 13 min on 16 vCPUs (AMD EPYC)", "notes_on_the_results": {"notes": ["Its formation energy is from fcc Ni (space group Fm-3m, antiferromagnetic in the lowest state that our search found in PBE0, unlike the real metal), antiferromagnetic δ-Mn (space group Im-3m, not its usual form) and tetragonal In (space group I4/mmm)."]}}, {"method": "r²SCAN0", "program": "our DFT code", "values": {"formation energy": -0.342}, "minus_measured": {"formation energy": -0.088}, "volume_above_measured_percent": 0.9, "magnetic_order": "ferromagnetic", "vCPU_hours": 9.1, "longest_run": "Our DFT code, r²SCAN0 relaxation (8 atoms, 256 k-points, spin-polarised, 5 steps): 14 min on 16 vCPUs (AMD EPYC)", "notes_on_the_results": {"notes": ["Its formation energy is from fcc Ni (space group Fm-3m, antiferromagnetic in the lowest state that our search found in r²SCAN0, unlike the real metal), antiferromagnetic δ-Mn (space group Im-3m, not its usual form) and tetragonal In (space group I4/mmm)."]}}, {"method": "r²SCANh", "program": "our DFT code", "values": {"formation energy": -0.27}, "minus_measured": {"formation energy": -0.016}, "volume_above_measured_percent": 0.2, "magnetic_order": "ferromagnetic", "vCPU_hours": 9.2, "longest_run": "Our DFT code, r²SCANh relaxation (8 atoms, 256 k-points, spin-polarised, 4 steps): 17 min on 16 vCPUs (Intel Xeon)"}], "the RPA": [{"method": "RPA", "program": "VASP 6.6.1", "structure_from": "r²SCAN", "magnetic_order_of_its_ground_state": "ferromagnetic", "qualified_as": {"formation energy": "from α-Mn and fcc In"}, "uncertainty_of_the_calculation": {"formation energy": 0.06, "cohesive energy": 0.31}, "notes": ["In our two tests on magnetic alloys the RPA was no surer than r²SCAN: both came within 0.02 eV per atom of CoPt's measured formation enthalpy, and bound FePt about 0.1 too strongly.", "The RPA's orbitals, r²SCAN's and not PBEsol's, were chosen here partly because they matched measured energies and volumes slightly better, in tests that may have included this crystal."], "values": {"formation energy": -0.22, "cohesive energy": 3.58}, "minus_measured": {"formation energy": 0.03, "cohesive energy": -0.26}}]}, "without_a_value": [{"methods": ["PBE+U in our DFT code"], "why": "Our set-up doesn't run it: PBE+U's Hubbard U and elements' energies were fitted to oxides, and don't hold in an alloy."}, {"methods": ["SCAN in VASP"], "why": "Our set-up doesn't run it."}, {"methods": ["r²SCAN-L in VASP"], "why": "Our set-up doesn't run it."}, {"methods": ["OFR2 in VASP"], "why": "Our set-up doesn't run it."}, {"methods": ["AFQMC on cohesion, on r²SCAN in our DFT code"], "why": "Our set-up doesn't run it: This set-up of AFQMC has no energy for a free atom of Ni."}, {"methods": ["diffusion Monte Carlo on cohesion, on r²SCAN in our DFT code"], "why": "Our set-up doesn't run it: As it's set up here, diffusion Monte Carlo takes only an insulator without moments, and this crystal isn't one."}], "notes_on_the_results": {"notes_on_several_methods": [{"methods": ["BLYP", "PBE", "PBEsol", "revPBE", "RPBE", "BEEF-vdW"], "note": "Its formation energy is from ferromagnetic fcc Ni (space group Fm-3m), α-Mn (space group I-43m, taken as ferrimagnetic, unlike the real metal) and tetragonal In (space group I4/mmm)."}, {"methods": ["optB86b-vdW", "optB88-vdW", "rev-vdW-DF2", "vdW-DF2", "revTPSS"], "note": "Its formation energy is from ferromagnetic fcc Ni (space group Fm-3m), antiferromagnetic γ-Mn (space group I4/mmm, not its usual form) and tetragonal In (space group I4/mmm)."}, {"methods": ["LAK", "B3LYP", "HSEsol", "r²SCANh"], "note": "Its formation energy is from ferromagnetic fcc Ni (space group Fm-3m), antiferromagnetic δ-Mn (space group Im-3m, not its usual form) and tetragonal In (space group I4/mmm)."}]}}